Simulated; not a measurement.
{"formula": "Na2Ti3O7", "space_group": "P2_1/m", "property": "formation and cohesive energy", "units": {"formation energy": "eV per atom", "cohesive energy": "eV per atom"}, "notes": ["A measured enthalpy of formation is usually for about 298 K, and from the elements in their standard states. It includes zero-point motion and the heat that the compound and its elements take up from 0 K, which a calculated formation energy leaves out.", "The measured volume is a single paper's, mostly at room temperature, and other papers' can differ from it by 1 or 2%.", "The starting structure is a measured one from the Crystallography Open Database, with 24 atoms in the primitive cell.", "A method without structure_from relaxed the crystal itself. Its time sums all of its runs on this crystal, with any search of magnetic orders. A method with structure_from starts from that ground state, whose runs its time leaves out, and so does one with relaxed_again_from, which then relaxes the crystal by its own method. Runs on elements and free atoms, which many crystals share, are mostly left out too. Machines differ, so like runs' times can differ severalfold. K-points are counted before symmetry."], "measured": [{"quantity": "enthalpy of formation", "value": -3.007, "conditions": "at 298 K, by hydrofluoric acid solution calorimetry, taken here to be of the form with space group P2_1/m", "source": "Bennington and Brown, Bureau of Mines Report of Investigations 7778, 1973"}, {"quantity": "cohesive energy", "value": 5.92, "conditions": "as an enthalpy, which we made from the first enthalpy of formation above and the elements' measured enthalpies of atomisation at 298 K", "source": "for the elements, Cox et al., CODATA Key Values for Thermodynamics, 1989", "remark": "Vibrations, and the free atoms' spin–orbit coupling, usually put such a value below the cohesive energy that is calculated without them, most of all with light or with heavy elements."}], "calculated": {"learned potentials": [{"method": "MACE-MPA-0 (a learned potential that was trained on PBE), at its own relaxed structure and not DFT's", "program": "UPET 0.3.1; MACE 0.3.16; ASE 3.30", "values": {"formation energy": -2.703}, "minus_measured": {"formation energy": 0.304}, "vCPU_hours": 1.4, "longest_run": "The learned potentials MACE-MPA-0, PET-MAD, PET-OMat and PET-OMATPES, relaxation in each (91 atoms): 3.1 min on 4 vCPUs (Intel Xeon)", "time_is_shared_with": ["PET-MAD", "PET-OMATPES", "PET-OMat"]}, {"method": "PET-MAD (a learned potential that was trained on r²SCAN), at its own relaxed structure and not DFT's", "program": "UPET 0.3.1; MACE 0.3.16; ASE 3.30", "values": {"formation energy": -3.033}, "minus_measured": {"formation energy": -0.026}, "vCPU_hours": 1.4, "longest_run": "The learned potentials MACE-MPA-0, PET-MAD, PET-OMat and PET-OMATPES, relaxation in each (91 atoms): 3.1 min on 4 vCPUs (Intel Xeon)", "time_is_shared_with": ["PET-OMATPES", "PET-OMat", "MACE-MPA-0"]}, {"method": "PET-OMat (a learned potential that was trained on PBE), at its own relaxed structure and not DFT's", "program": "UPET 0.3.1; MACE 0.3.16; ASE 3.30", "values": {"formation energy": -2.758}, "minus_measured": {"formation energy": 0.249}, "vCPU_hours": 1.4, "longest_run": "The learned potentials MACE-MPA-0, PET-MAD, PET-OMat and PET-OMATPES, relaxation in each (91 atoms): 3.1 min on 4 vCPUs (Intel Xeon)", "time_is_shared_with": ["PET-MAD", "PET-OMATPES", "MACE-MPA-0"]}, {"method": "PET-OMATPES (a learned potential that was trained on r²SCAN), at its own relaxed structure and not DFT's", "program": "UPET 0.3.1; MACE 0.3.16; ASE 3.30", "values": {"formation energy": -2.992}, "minus_measured": {"formation energy": 0.015}, "vCPU_hours": 1.4, "longest_run": "The learned potentials MACE-MPA-0, PET-MAD, PET-OMat and PET-OMATPES, relaxation in each (91 atoms): 3.1 min on 4 vCPUs (Intel Xeon)", "time_is_shared_with": ["PET-MAD", "PET-OMat", "MACE-MPA-0"]}], "the local density approximation": [{"method": "LDA", "program": "our DFT code", "notes": ["Its PAW files were made for PBE, and in tests two programs' LDA formation energies typically differed by 0.01 eV per atom, and by 0.02 in oxides."], "values": {"formation energy": -3.071}, "minus_measured": {"formation energy": -0.064}, "volume_above_measured_percent": -4.9, "vCPU_hours": 0.26, "longest_run": "Our DFT code, LDA relaxation (24 atoms, 30 k-points, 10 steps): 48 s on 4 vCPUs (AMD EPYC)"}], "GGAs": [{"method": "BLYP", "program": "our DFT code", "values": {"formation energy": -2.912}, "minus_measured": {"formation energy": 0.095}, "volume_above_measured_percent": 4.9, "vCPU_hours": 0.31, "longest_run": "Our DFT code, BLYP relaxation (24 atoms, 30 k-points, 8 steps): 35 s on 4 vCPUs (AMD EPYC)"}, {"method": "PBE", "program": "VASP 6.6.1", "values": {"formation energy": -2.772}, "minus_measured": {"formation energy": 0.235}, "volume_above_measured_percent": 2.2}, {"method": "PBE", "program": "our DFT code", "values": {"formation energy": -2.767}, "minus_measured": {"formation energy": 0.24}, "volume_above_measured_percent": 2.2, "vCPU_hours": 0.48, "longest_run": "Our DFT code, PBE relaxation (24 atoms, 30 k-points, 9 steps): 1.8 min on 4 vCPUs (AMD EPYC)"}, {"method": "PBEsol", "program": "our DFT code", "values": {"formation energy": -2.83}, "minus_measured": {"formation energy": 0.177}, "volume_above_measured_percent": -1.2, "vCPU_hours": 0.22, "longest_run": "Our DFT code, PBEsol relaxation (24 atoms, 30 k-points, 9 steps): 38 s on 4 vCPUs (AMD EPYC)"}, {"method": "PBEsol", "program": "VASP 6.6.1", "values": {"formation energy": -2.839}, "minus_measured": {"formation energy": 0.168}, "volume_above_measured_percent": -1.1}, {"method": "revPBE", "program": "our DFT code", "values": {"formation energy": -2.634}, "minus_measured": {"formation energy": 0.373}, "volume_above_measured_percent": 5.0, "vCPU_hours": 0.29, "longest_run": "Our DFT code, revPBE relaxation (24 atoms, 30 k-points, 10 steps): 51 s on 4 vCPUs (AMD EPYC)"}, {"method": "RPBE", "program": "our DFT code", "values": {"formation energy": -2.625}, "minus_measured": {"formation energy": 0.382}, "volume_above_measured_percent": 5.7, "vCPU_hours": 0.32, "longest_run": "Our DFT code, RPBE relaxation (24 atoms, 30 k-points, 9 steps): 39 s on 4 vCPUs (AMD EPYC)"}], "GGAs with dispersion forces": [{"method": "BEEF-vdW", "program": "VASP 6.6.1", "values": {"formation energy": -2.791}, "minus_measured": {"formation energy": 0.216}, "volume_above_measured_percent": 2.8}, {"method": "optB86b-vdW", "program": "VASP 6.6.1", "values": {"formation energy": -2.943}, "minus_measured": {"formation energy": 0.064}, "volume_above_measured_percent": -0.3}, {"method": "optB88-vdW", "program": "VASP 6.6.1", "values": {"formation energy": -3.031}, "minus_measured": {"formation energy": -0.024}, "volume_above_measured_percent": 0.3}, {"method": "PBE+D3", "program": "our DFT code", "values": {"formation energy": -2.802}, "minus_measured": {"formation energy": 0.205}, "volume_above_measured_percent": -0.8, "vCPU_hours": 0.47, "longest_run": "Our DFT code, PBE+D3 relaxation (24 atoms, 30 k-points, 8 steps): 96 s on 4 vCPUs (AMD EPYC)"}, {"method": "rev-vdW-DF2", "program": "VASP 6.6.1", "values": {"formation energy": -2.929}, "minus_measured": {"formation energy": 0.078}, "volume_above_measured_percent": 0.0}, {"method": "revPBE+D3", "program": "our DFT code", "values": {"formation energy": -2.71}, "minus_measured": {"formation energy": 0.297}, "volume_above_measured_percent": -0.9, "vCPU_hours": 0.28, "longest_run": "Our DFT code, revPBE+D3 relaxation (24 atoms, 30 k-points, 8 steps): 34 s on 4 vCPUs (AMD EPYC)"}, {"method": "rVV10", "program": "VASP 6.6.1", "values": {"formation energy": -2.952}, "minus_measured": {"formation energy": 0.055}, "volume_above_measured_percent": 2.0}, {"method": "vdW-DF-cx", "program": "VASP 6.6.1", "values": {"formation energy": -2.886}, "minus_measured": {"formation energy": 0.121}, "volume_above_measured_percent": -0.3}, {"method": "vdW-DF2", "program": "VASP 6.6.1", "values": {"formation energy": -3.084}, "minus_measured": {"formation energy": -0.077}, "volume_above_measured_percent": 5.4}, {"method": "vdW-DF3-opt2", "program": "VASP 6.6.1", "values": {"formation energy": -2.96}, "minus_measured": {"formation energy": 0.047}, "volume_above_measured_percent": -0.6}, {"method": "BEEF-vdW, with its ensemble's spread", "program": "VASP 6.6.1", "relaxed_again_from": "r²SCAN", "uncertainty_of_the_calculation": {"formation energy": 0.26}, "values": {"formation energy": -2.791}, "minus_measured": {"formation energy": 0.216}}], "meta-GGAs": [{"method": "LAK", "program": "VASP 6.6.1", "notes": ["Its formation energy is from bcc Na (space group Im-3m), ω-Ti (space group P6/mmm, ferrimagnetic in LAK, unlike the real metal; LAK puts this form 16 meV per atom lower than hcp Ti) and O₂ molecules."], "values": {"formation energy": -3.052}, "minus_measured": {"formation energy": -0.045}, "volume_above_measured_percent": 0.5}, {"method": "MS2", "program": "VASP 6.6.1", "values": {"formation energy": -2.878}, "minus_measured": {"formation energy": 0.129}, "volume_above_measured_percent": -0.9}, {"method": "revTPSS", "program": "VASP 6.6.1", "notes": ["In our tests this functional took one or more elements, which it isn't run on, to energies that seem too low by over 0.1 eV per atom. A compound could do the same."], "values": {"formation energy": -2.791}, "minus_measured": {"formation energy": 0.216}, "volume_above_measured_percent": 0.7}, {"method": "r²SCAN", "program": "our DFT code", "notes": ["Its formation energy is from bcc Na (space group Im-3m), ω-Ti (space group P6/mmm, lower in r²SCAN than its usual form) and O₂ molecules."], "values": {"formation energy": -3.019, "cohesive energy": 6.03}, "minus_measured": {"formation energy": -0.012, "cohesive energy": 0.11}, "volume_above_measured_percent": -0.8, "vCPU_hours": 0.6, "longest_run": "Our DFT code, r²SCAN single point (24 atoms, 36 k-points, spin-polarised): 60 s on 4 vCPUs (Intel Xeon 6975P-C)"}, {"method": "r²SCAN", "program": "VASP 6.6.1", "notes": ["Its formation energy is from bcc Na (space group Im-3m), ω-Ti (space group P6/mmm, lower in r²SCAN than its usual form) and O₂ molecules."], "values": {"formation energy": -3.038, "cohesive energy": 6.02}, "minus_measured": {"formation energy": -0.031, "cohesive energy": 0.1}, "volume_above_measured_percent": -1.0}, {"method": "r²SCAN", "program": "ABINIT 10.8.3", "notes": ["Its formation energy is from bcc Na (space group Im-3m), ω-Ti (space group P6/mmm, lower in r²SCAN than its usual form) and O₂ molecules.", "With this program's PAW files, the formation energies of some oxides, nitrides and fluorides lay 0.04 to 0.07 eV per atom from another program's in tests."], "values": {"formation energy": -3.007}, "minus_measured": {"formation energy": 0.0}, "volume_above_measured_percent": 0.0}, {"method": "r²SCAN+D3", "program": "our DFT code", "values": {"formation energy": -3.04}, "minus_measured": {"formation energy": -0.033}, "volume_above_measured_percent": -2.2, "vCPU_hours": 0.47, "longest_run": "Our DFT code, r²SCAN+D3 relaxation (24 atoms, 36 k-points, 8 steps): 38 s on 16 vCPUs (AMD EPYC)"}, {"method": "r²SCAN+D4", "program": "our DFT code", "values": {"formation energy": -3.059}, "minus_measured": {"formation energy": -0.052}, "volume_above_measured_percent": -1.5, "vCPU_hours": 0.46, "longest_run": "Our DFT code, r²SCAN+D4 single point (24 atoms, 36 k-points, spin-polarised): 37 s on 4 vCPUs (AMD EPYC)"}, {"method": "r²SCAN+rVV10", "program": "our DFT code", "values": {"formation energy": -3.058, "cohesive energy": 6.14}, "minus_measured": {"formation energy": -0.051, "cohesive energy": 0.22}, "volume_above_measured_percent": -1.8, "vCPU_hours": 0.64, "longest_run": "Our DFT code, r²SCAN+rVV10 relaxation (24 atoms, 30 k-points, 9 steps): 39 s on 16 vCPUs (AMD EPYC)", "notes_on_the_results": {"notes": ["Its formation energy is from bcc Na (space group Im-3m), ω-Ti (space group P6/mmm, lower in r²SCAN+rVV10 than its usual form) and O₂ molecules."]}}, {"method": "SCAN", "program": "VASP 6.6.1", "notes": ["Its formation energy is from bcc Na (space group Im-3m), ω-Ti (space group P6/mmm, ferrimagnetic in SCAN, unlike the real metal; SCAN puts this form 27 meV per atom lower than hcp Ti) and O₂ molecules."], "values": {"formation energy": -3.064}, "minus_measured": {"formation energy": -0.057}, "volume_above_measured_percent": -1.6}], "hybrid functionals": [{"method": "B3LYP", "program": "our DFT code", "values": {}, "minus_measured": {}, "volume_above_measured_percent": 1.4, "vCPU_hours": 2.2, "longest_run": "Our DFT code, B3LYP relaxation (24 atoms, 12 k-points, 10 steps): 5.0 min on 16 vCPUs (AMD EPYC)"}, {"method": "HSE06", "program": "our DFT code", "values": {"formation energy": -2.892}, "minus_measured": {"formation energy": 0.115}, "volume_above_measured_percent": -0.9, "vCPU_hours": 1.9, "longest_run": "Our DFT code, HSE06 relaxation (24 atoms, 12 k-points, 7 steps): 4.2 min on 16 vCPUs (AMD EPYC)", "notes_on_the_results": {"notes": ["Its formation energy is from bcc Na (space group Im-3m), ω-Ti (space group P6/mmm, ferrimagnetic in the lowest state that our search found in HSE06, unlike the real metal; HSE06 puts this form 38 meV per atom lower than hcp Ti) and O₂ molecules."]}}, {"method": "HSE06", "program": "VASP 6.6.1", "values": {"formation energy": -2.897}, "minus_measured": {"formation energy": 0.11}, "volume_above_measured_percent": -0.8, "notes_on_the_results": {"notes": ["Its formation energy is from bcc Na (space group Im-3m), ω-Ti (space group P6/mmm, antiferromagnetic in the lowest state that our search found in HSE06, unlike the real metal; HSE06 puts this form 54 meV per atom lower than hcp Ti) and O₂ molecules."]}}, {"method": "HSE06+D3", "program": "our DFT code", "values": {"formation energy": -2.915}, "minus_measured": {"formation energy": 0.092}, "volume_above_measured_percent": -4.3, "vCPU_hours": 1.8, "longest_run": "Our DFT code, HSE06+D3 relaxation (24 atoms, 12 k-points, 7 steps): 3.2 min on 16 vCPUs (AMD EPYC)", "notes_on_the_results": {"notes": ["Its formation energy is from bcc Na (space group Im-3m), ω-Ti (space group P6/mmm, ferrimagnetic in the lowest state that our search found in HSE06+D3, unlike the real metal; HSE06+D3 puts this form 37 meV per atom lower than hcp Ti) and O₂ molecules."]}}, {"method": "HSEsol", "program": "our DFT code", "values": {"formation energy": -2.965}, "minus_measured": {"formation energy": 0.042}, "volume_above_measured_percent": -3.1, "vCPU_hours": 1.7, "longest_run": "Our DFT code, HSEsol relaxation (24 atoms, 12 k-points, 7 steps): 2.7 min on 16 vCPUs (AMD EPYC)", "notes_on_the_results": {"notes": ["Its formation energy is from bcc Na (space group Im-3m), ω-Ti (space group P6/mmm, ferrimagnetic in the lowest state that our search found in HSEsol, unlike the real metal; HSEsol puts this form 27 meV per atom lower than hcp Ti) and O₂ molecules."]}}, {"method": "PBE0", "program": "our DFT code", "values": {}, "minus_measured": {}, "volume_above_measured_percent": -0.9, "vCPU_hours": 2.1, "longest_run": "Our DFT code, PBE0 relaxation (24 atoms, 12 k-points, 7 steps): 4.7 min on 16 vCPUs (Intel Xeon)"}, {"method": "r²SCAN0", "program": "our DFT code", "values": {}, "minus_measured": {}, "volume_above_measured_percent": -2.5, "vCPU_hours": 1.6, "longest_run": "Our DFT code, r²SCAN0 relaxation (24 atoms, 12 k-points, 7 steps): 2.6 min on 16 vCPUs (AMD EPYC)"}, {"method": "r²SCANh", "program": "our DFT code", "values": {}, "minus_measured": {}, "volume_above_measured_percent": -1.5, "vCPU_hours": 1.3, "longest_run": "Our DFT code, r²SCANh relaxation (24 atoms, 12 k-points, 4 steps): 79 s on 16 vCPUs (AMD EPYC)"}], "the RPA": [{"method": "RPA", "program": "VASP 6.6.1", "structure_from": "r²SCAN", "qualified_as": {"formation energy": "from hcp Ti"}, "uncertainty_of_the_calculation": {"formation energy": 0.03, "cohesive energy": 0.16}, "notes": ["The RPA's orbitals, r²SCAN's and not PBEsol's, were chosen here partly because they matched measured energies and volumes slightly better, in tests that may have included this crystal.", "In our tests on seven salts of Na, the RPA's formation energies on r²SCAN's orbitals were lower in VASP than in a second program, by 0.02 to 0.04 eV per atom."], "values": {"formation energy": -2.94, "cohesive energy": 5.69}, "minus_measured": {"formation energy": 0.07, "cohesive energy": -0.23}}], "quantum Monte Carlo and coupled clusters": [{"method": "diffusion Monte Carlo", "program": "QMCPACK 4.4.0; Quantum ESPRESSO 7.5", "structure_from": "r²SCAN", "uncertainty_of_the_calculation": {"cohesive energy": 0.07}, "notes": ["In our tests, compounds of Ti were bound too weakly, by up to 0.8 eV for each such atom, so the cohesive energy of Na₂Ti₃O₇ may be up to 0.20 eV per atom too low, beyond its error."], "values": {"cohesive energy": 5.79}, "minus_measured": {"cohesive energy": -0.13}}]}, "without_a_value": [{"methods": ["AM05 in VASP"], "why": "It ran, and gave no value of this that we count. Its report says: Elemental O couldn't be calculated in AM05, so there is no formation energy."}, {"methods": ["r²SCAN-L in VASP"], "why": "Our set-up doesn't run it."}, {"methods": ["OFR2 in VASP"], "why": "Our set-up doesn't run it."}, {"methods": ["AFQMC on cohesion, on r²SCAN in our DFT code"], "why": "Our set-up doesn't run it: Its cell has over 96 electrons to be walked, which is too many for the memory that a run is given here, in the larger basis that a cohesive energy needs."}]}